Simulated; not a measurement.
{"formula": "Au", "space_group": "Fm-3m", "property": "heat capacity and entropy", "units": {"heat capacity": "J/(K·mol of atoms)", "standard entropy": "J/(K·mol of atoms)"}, "notes": ["A measured heat capacity is at constant pressure, and so tends to lie above one at constant volume. It also includes any share of the spins and of the conduction electrons.", "A measured entropy includes any share of the spins and of the conduction electrons, and what expansion adds, which a value at a fixed volume leaves out.", "The starting structure is a measured one from the Crystallography Open Database, with 1 atom in the primitive cell.", "A method without structure_from relaxed the crystal itself. Its time sums all of its runs on this crystal, with any search of magnetic orders. A method with structure_from starts from that ground state, whose runs its time leaves out, and so does one with relaxed_again_from, which then relaxes the crystal by its own method. Runs on elements and free atoms, which many crystals share, are mostly left out too. Machines differ, so like runs' times can differ severalfold. K-points are counted before symmetry."], "measured": [{"quantity": "heat capacity", "value": 25.22, "conditions": "at 298 K, by isothermal calorimetry", "source": "Hawkins, thesis, 1970"}, {"quantity": "standard entropy", "value": 47.69, "conditions": "at 298 K, from the measured heat capacity", "source": "Hawkins, thesis, 1970"}], "calculated": {"learned potentials": [{"method": "PET-MAD, quasi-harmonic to first order, at constant pressure, on a structure that the potential relaxed and DFT didn't, at 300 K", "program": "the learned potential PET-MAD", "relaxed_again_from": "r²SCAN", "calculation": "quasi-harmonic phonons in a learned potential", "values": {"heat capacity": 25.4}, "minus_measured": {"heat capacity": 0.2}, "vCPU_hours": 0.043, "longest_run": "The learned potential PET-MAD, relaxation, and quasi-harmonic phonons in supercells (1-atom unit cell): 29 s on 4 vCPUs (AMD EPYC)"}, {"method": "PET-OMAD, quasi-harmonic to first order, at constant pressure, on a structure that the potential relaxed and DFT didn't, at 300 K", "program": "the learned potential PET-OMAD", "relaxed_again_from": "r²SCAN", "calculation": "quasi-harmonic phonons in a learned potential", "values": {"heat capacity": 25.7}, "minus_measured": {"heat capacity": 0.5}, "vCPU_hours": 0.034, "longest_run": "The learned potential PET-OMAD, relaxation, and quasi-harmonic phonons in supercells (1-atom unit cell): 21 s on 4 vCPUs (AMD EPYC)"}, {"method": "PET-OMat, quasi-harmonic to first order, at constant pressure, on a structure that the potential relaxed and DFT didn't, at 300 K", "program": "the learned potential PET-OMat", "relaxed_again_from": "r²SCAN", "calculation": "quasi-harmonic phonons in a learned potential", "values": {"heat capacity": 27.0}, "minus_measured": {"heat capacity": 1.8}, "vCPU_hours": 0.034, "longest_run": "The learned potential PET-OMat, relaxation, and quasi-harmonic phonons in supercells (1-atom unit cell): 23 s on 4 vCPUs (AMD EPYC)"}], "GGAs": [{"method": "PBEsol, quasi-harmonic to first order, at constant pressure, with the electrons' part, if any, at 300 K, on the crystal relaxed again in that", "program": "The DFT code; the learned potential PET-OMAD; the learned potential PET-MAD; the learned potential PET-OMat", "relaxed_again_from": "r²SCAN", "calculation": "quasi-harmonic phonons", "notes": ["Learned potentials only chose its wavevectors and screened its stability."], "values": {"heat capacity": 25.8}, "minus_measured": {"heat capacity": 0.6}, "vCPU_hours": 0.35, "longest_run": "PBEsol single point (6 atoms, 288 k-points): 43 s on 4 vCPUs (Intel Xeon)"}], "meta-GGAs": [{"method": "r²SCAN, quasi-harmonic to first order, at constant pressure, with the electrons' part, if any, at 300 K", "program": "The DFT code; the learned potential PET-OMAD; the learned potential PET-MAD; the learned potential PET-OMat", "structure_from": "r²SCAN", "calculation": "quasi-harmonic phonons", "notes": ["Learned potentials only chose its wavevectors and screened its stability."], "values": {"heat capacity": 26.3}, "minus_measured": {"heat capacity": 1.1}, "vCPU_hours": 0.55, "longest_run": "r²SCAN single point (6 atoms, 294 k-points): 46 s on 4 vCPUs (Intel Xeon)"}]}}